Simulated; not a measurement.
{"formula": "Nd3Te4", "space_group": "I-43d", "property": "magnetic order and moments", "units": {"spin moment of Nd": "μB"}, "notes": ["A real order can be non-collinear, or repeat over a longer distance than any of the few arrangements that are calculated.", "An ordered moment that is measured by neutrons includes the orbital part, and in an antiferromagnet is lowered by zero-point fluctuations of the spins, while a calculated one is the spin within a sphere.", "An atom's calculated moment is the spin within a sphere whose radius is about 0.4 of its shortest bond. That isn't what is measured: in an ionic crystal it leaves out part of the ion's spin, a tenth in one test. So no difference from a measured moment is worked out.", "The measured volume is a single paper's, mostly at room temperature, and other papers' can differ from it by 1 or 2%.", "A ground state's magnetic order is among collinear orders.", "A ground state's spin moment of Nd is of the spin within an atomic sphere.", "A hybrid's magnetic order is among a few collinear orders from r²SCAN's search.", "The starting structure is a measured one from the Crystallography Open Database, with 14 atoms in the primitive cell.", "Our PAW files hold the 4f electrons of Nd in the core, as those of a trivalent ion, so its 4f moments and levels are left out unless a method treats that shell by name.", "Each ground state has the lowest of a few collinear magnetic orders, which needn't be the real crystal's.", "A method without structure_from relaxed the crystal itself. Its time sums all of its runs on this crystal, with any search of magnetic orders. A method with structure_from starts from that ground state, whose runs its time leaves out, and so does one with relaxed_again_from, which then relaxes the crystal by its own method. Runs on elements and free atoms, which many crystals share, are mostly left out too. Machines differ, so like runs' times can differ severalfold. K-points are counted before symmetry."], "measured": [{"quantity": "magnetic order", "value": "ferromagnetic", "conditions": "at 1.5 K, by neutron diffraction, on a powder", "source": "Morozkin et al., Intermetallics, 2011", "remark": "The calculation holds the 4f electrons of Nd in the core, and so leaves out their moments."}, {"quantity": "ordered moment of Nd", "value": 2.4, "conditions": "at 1.5 K, by neutron diffraction, on a powder", "source": "Morozkin et al., Intermetallics, 2011", "remark": "The calculation holds the 4f electrons of Nd in the core, and so leaves out their moments."}], "calculated": {"the local density approximation": [{"method": "LDA", "program": "our DFT code", "values": {"magnetic order": "none", "spin moment of Nd": 0.0}, "volume_above_measured_percent": -4.1, "vCPU_hours": 0.26, "longest_run": "Our DFT code, LDA relaxation (14 atoms, 5×5×5 k-mesh, 4 steps): 85 s on 4 vCPUs (Intel Xeon)"}], "GGAs": [{"method": "AM05", "program": "VASP 6.6.1", "values": {"magnetic order": "none", "spin moment of Nd": 0.0}, "volume_above_measured_percent": -1.2}, {"method": "BLYP", "program": "our DFT code", "values": {"magnetic order": "none", "spin moment of Nd": 0.0}, "volume_above_measured_percent": 11.8, "vCPU_hours": 1.6, "longest_run": "Our DFT code, BLYP relaxation (14 atoms, 5×5×5 k-mesh, 6 steps): 2.5 min on 4 vCPUs (Intel Xeon)"}, {"method": "PBE", "program": "VASP 6.6.1", "values": {"magnetic order": "none", "spin moment of Nd": 0.0}, "volume_above_measured_percent": 3.9}, {"method": "PBE", "program": "our DFT code", "values": {"magnetic order": "none", "spin moment of Nd": 0.0}, "volume_above_measured_percent": 3.7, "vCPU_hours": 1.6, "longest_run": "Our DFT code, PBE single point (28 atoms, 64 k-points, spin-polarised, light settings): 3.1 min on 16 vCPUs (Intel Xeon)"}, {"method": "PBEsol", "program": "our DFT code", "values": {"magnetic order": "none", "spin moment of Nd": 0.0}, "volume_above_measured_percent": -1.5, "vCPU_hours": 1.1, "longest_run": "Our DFT code, PBEsol relaxation (14 atoms, 5×5×5 k-mesh, 4 steps): 99 s on 4 vCPUs (Intel Xeon)"}, {"method": "PBEsol", "program": "VASP 6.6.1", "values": {"magnetic order": "none", "spin moment of Nd": 0.0}, "volume_above_measured_percent": -1.4}, {"method": "revPBE", "program": "our DFT code", "values": {"magnetic order": "none", "spin moment of Nd": 0.0}, "volume_above_measured_percent": 6.1, "vCPU_hours": 1.3, "longest_run": "Our DFT code, revPBE relaxation (14 atoms, 5×5×5 k-mesh, 5 steps): 2.0 min on 4 vCPUs (Intel Xeon)"}, {"method": "RPBE", "program": "our DFT code", "values": {"magnetic order": "none", "spin moment of Nd": 0.0}, "volume_above_measured_percent": 7.1, "vCPU_hours": 2.0, "longest_run": "Our DFT code, RPBE single point (28 atoms, 54 k-points, spin-polarised, light settings): 2.4 min on 16 vCPUs (Intel Xeon)"}], "GGAs with dispersion forces": [{"method": "BEEF-vdW", "program": "VASP 6.6.1", "values": {"magnetic order": "none", "spin moment of Nd": 0.0}, "volume_above_measured_percent": 5.5}, {"method": "optB86b-vdW", "program": "VASP 6.6.1", "values": {"magnetic order": "none", "spin moment of Nd": 0.0}, "volume_above_measured_percent": 1.4}, {"method": "optB88-vdW", "program": "VASP 6.6.1", "values": {"magnetic order": "none", "spin moment of Nd": 0.0}, "volume_above_measured_percent": 3.8}, {"method": "PBE+D3", "program": "our DFT code", "values": {"magnetic order": "none", "spin moment of Nd": 0.0}, "volume_above_measured_percent": -0.7, "vCPU_hours": 2.3, "longest_run": "Our DFT code, PBE+D3 single point (28 atoms, 64 k-points, spin-polarised, light settings): 3.0 min on 16 vCPUs (Intel Xeon)"}, {"method": "rev-vdW-DF2", "program": "VASP 6.6.1", "values": {"magnetic order": "none", "spin moment of Nd": 0.0}, "volume_above_measured_percent": 1.6}, {"method": "revPBE+D3", "program": "our DFT code", "values": {"magnetic order": "none", "spin moment of Nd": 0.0}, "volume_above_measured_percent": -2.2, "vCPU_hours": 1.4, "longest_run": "Our DFT code, revPBE+D3 relaxation (14 atoms, 5×5×5 k-mesh, 5 steps): 2.0 min on 4 vCPUs (Intel Xeon)"}, {"method": "rVV10", "program": "VASP 6.6.1", "values": {"magnetic order": "none", "spin moment of Nd": 0.0}, "volume_above_measured_percent": 7.1}, {"method": "vdW-DF-cx", "program": "VASP 6.6.1", "values": {"magnetic order": "none", "spin moment of Nd": 0.0}, "volume_above_measured_percent": -0.4}, {"method": "vdW-DF2", "program": "VASP 6.6.1", "values": {"magnetic order": "none", "spin moment of Nd": 0.0}, "volume_above_measured_percent": 15.4}, {"method": "vdW-DF3-opt2", "program": "VASP 6.6.1", "values": {"magnetic order": "none", "spin moment of Nd": 0.0}, "volume_above_measured_percent": 1.0}], "meta-GGAs": [{"method": "LAK", "program": "VASP 6.6.1", "values": {"magnetic order": "none", "spin moment of Nd": 0.0}, "volume_above_measured_percent": 9.9}, {"method": "MS2", "program": "VASP 6.6.1", "values": {"magnetic order": "none", "spin moment of Nd": 0.0}, "volume_above_measured_percent": -0.4}, {"method": "revTPSS", "program": "VASP 6.6.1", "values": {"magnetic order": "none", "spin moment of Nd": 0.0}, "volume_above_measured_percent": 1.0}, {"method": "r²SCAN", "program": "our DFT code", "values": {"magnetic order": "none", "spin moment of Nd": 0.0}, "volume_above_measured_percent": 4.1}, {"method": "r²SCAN", "program": "VASP 6.6.1", "values": {"magnetic order": "none", "spin moment of Nd": 0.0}, "volume_above_measured_percent": 4.3}, {"method": "r²SCAN+D3", "program": "our DFT code", "values": {"magnetic order": "none", "spin moment of Nd": 0.0}, "volume_above_measured_percent": 2.0, "vCPU_hours": 0.79, "longest_run": "Our DFT code, r²SCAN+D3 single point (28 atoms, 64 k-points, spin-polarised, light settings): 47 s on 16 vCPUs (AMD EPYC)"}, {"method": "r²SCAN+D4", "program": "our DFT code", "values": {"magnetic order": "none", "spin moment of Nd": 0.0}, "volume_above_measured_percent": 2.9, "vCPU_hours": 0.83, "longest_run": "Our DFT code, r²SCAN+D4 single point (28 atoms, 64 k-points, spin-polarised, light settings): 55 s on 16 vCPUs (Intel Xeon)"}, {"method": "r²SCAN+rVV10", "program": "our DFT code", "values": {"magnetic order": "none", "spin moment of Nd": 0.0}, "volume_above_measured_percent": 2.3}, {"method": "r²SCAN-L", "program": "VASP 6.6.1", "values": {"magnetic order": "none", "spin moment of Nd": 0.0}, "volume_above_measured_percent": 4.2}, {"method": "SCAN", "program": "VASP 6.6.1", "values": {"magnetic order": "none", "spin moment of Nd": 0.0}, "volume_above_measured_percent": 3.0}], "hybrid functionals": [{"method": "B3LYP", "program": "our DFT code", "values": {"magnetic order": "none", "spin moment of Nd": 0.0}, "volume_above_measured_percent": 28.8, "vCPU_hours": 117, "longest_run": "Our DFT code, B3LYP relaxation (28 atoms, 4 k-points, spin-polarised, 26 steps): 3.3 h on 16 vCPUs (AMD EPYC)", "notes_on_the_results": {"notes": ["Its relaxed structure has space group Imma, to within 0.1 Å."]}}, {"method": "HSE06", "program": "our DFT code", "values": {"magnetic order": "none", "spin moment of Nd": 0.0}, "volume_above_measured_percent": 2.8, "vCPU_hours": 56, "longest_run": "Our DFT code, HSE06 relaxation (28 atoms, 4 k-points, spin-polarised, 7 steps): 89 min on 16 vCPUs (Intel Xeon)", "notes_on_the_results": {"notes": ["Its relaxed structure has space group I-42d, to within 0.1 Å."]}}, {"method": "HSE06+D3", "program": "our DFT code", "values": {"magnetic order": "none", "spin moment of Nd": 0.0}, "volume_above_measured_percent": -3.7, "vCPU_hours": 13, "longest_run": "Our DFT code, r²SCAN+U single point (28 atoms, 64 k-points, spin-polarised, light settings): 13 min on 16 vCPUs (AMD EPYC)"}, {"method": "HSEsol", "program": "our DFT code", "values": {"magnetic order": "none", "spin moment of Nd": 0.0}, "volume_above_measured_percent": -1.0, "vCPU_hours": 51, "longest_run": "Our DFT code, HSEsol relaxation (28 atoms, 4 k-points, spin-polarised, 8 steps): 60 min on 16 vCPUs (Intel Xeon)"}, {"method": "PBE0", "program": "our DFT code", "qualified_as": {"magnetic order": "with moments that are too faint to trust"}, "values": {"magnetic order": "ferromagnetic", "spin moment of Nd": 0.06}, "volume_above_measured_percent": 2.9, "vCPU_hours": 41, "longest_run": "Our DFT code, PBE0 relaxation (28 atoms, 4 k-points, spin-polarised, 9 steps): 57 min on 16 vCPUs (Intel Xeon)", "notes_on_the_results": {"notes": ["Its relaxed structure has space group I-42d, to within 0.1 Å."]}}, {"method": "r²SCAN0", "program": "our DFT code", "qualified_as": {"magnetic order": "with moments that are too faint to trust"}, "values": {"magnetic order": "ferromagnetic", "spin moment of Nd": 0.05}, "volume_above_measured_percent": 3.0, "vCPU_hours": 17, "longest_run": "Our DFT code, r²SCAN0 relaxation (28 atoms, 4 k-points, spin-polarised, 4 steps): 12 min on 16 vCPUs (AMD EPYC)"}, {"method": "r²SCANh", "program": "our DFT code", "qualified_as": {"magnetic order": "with moments that are too faint to trust"}, "values": {"magnetic order": "ferromagnetic", "spin moment of Nd": 0.05}, "volume_above_measured_percent": 3.7, "vCPU_hours": 26, "longest_run": "Our DFT code, r²SCANh single point (28 atoms, 4 k-points, spin-polarised): 18 min on 32 vCPUs (Intel Xeon)"}]}, "without_a_value": [{"methods": ["HSE06 in VASP"], "why": "Our set-up doesn't run it."}, {"methods": ["r²SCAN in ABINIT"], "why": "Our set-up doesn't run it."}, {"methods": ["OFR2 in VASP"], "why": "Our set-up doesn't run it."}, {"methods": ["linear response for U and V", "linear response for U and V in r²SCAN"], "why": "Our set-up doesn't run it: Linear response is set up here to give a U to the d shells of Sc to Cu, Y to Ag and Hf to Au, and this crystal has none of those."}]}